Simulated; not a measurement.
{"formula": "OsO4", "space_group": "C2/c", "property": "formation and cohesive energy", "units": {"formation energy": "eV per atom", "cohesive energy": "eV per atom"}, "notes": ["A measured enthalpy of formation is usually for about 298 K, and from the elements in their standard states. It includes zero-point motion and the heat that the compound and its elements take up from 0 K, which a calculated formation energy leaves out.", "The starting structure is a calculated one from the Materials Project, with 10 atoms in the primitive cell.", "An early structure has it in C2. This is the later one, in C2/c.", "A method without structure_from relaxed the crystal itself. Its time sums all of its runs on this crystal, with any search of magnetic orders. A method with structure_from starts from that ground state, whose runs its time leaves out, and so does one with relaxed_again_from, which then relaxes the crystal by its own method. Runs on elements and free atoms, which many crystals share, are mostly left out too. Machines differ, so like runs' times can differ severalfold. K-points are counted before symmetry."], "caution": "Some of these results are doubtful; see the notes after them.", "measured": [{"quantity": "enthalpy of formation", "value": -0.816, "conditions": "at room temperature, taken here to be of the form with space group C2/c", "source": "quoted by Friedrich et al., arXiv:1811.08952, 2018"}, {"quantity": "cohesive energy", "value": 4.52, "conditions": "as an enthalpy, which we made from the first enthalpy of formation above and the elements' measured enthalpies of atomisation at 298 K", "source": "for the elements, Li, A Compendium of Geochemistry, 2000, Table I-2, mostly from the NBS tables of 1982; Cox et al., CODATA Key Values for Thermodynamics, 1989", "remark": "Vibrations, and the free atoms' spin–orbit coupling, usually put such a value below the cohesive energy that is calculated without them, most of all with light or with heavy elements."}], "calculated": {"learned potentials": [{"method": "MACE-MPA-0 (a learned potential that was trained on PBE), at its own relaxed structure and not DFT's", "program": "UPET 0.3.1; MACE 0.3.16; ASE 3.30", "values": {"formation energy": -0.911}, "minus_measured": {"formation energy": -0.095}, "vCPU_hours": 0.27, "longest_run": "The learned potentials MACE-MPA-0, PET-MAD, PET-OMat and PET-OMATPES, relaxation in each (8 atoms): 48 s on 4 vCPUs (AMD EPYC)", "time_is_shared_with": ["PET-MAD", "PET-OMATPES", "PET-OMat"]}, {"method": "PET-MAD (a learned potential that was trained on r²SCAN), at its own relaxed structure and not DFT's", "program": "UPET 0.3.1; MACE 0.3.16; ASE 3.30", "values": {"formation energy": -1.009}, "minus_measured": {"formation energy": -0.193}, "vCPU_hours": 0.27, "longest_run": "The learned potentials MACE-MPA-0, PET-MAD, PET-OMat and PET-OMATPES, relaxation in each (8 atoms): 48 s on 4 vCPUs (AMD EPYC)", "time_is_shared_with": ["PET-OMATPES", "PET-OMat", "MACE-MPA-0"]}, {"method": "PET-OMat (a learned potential that was trained on PBE), at its own relaxed structure and not DFT's", "program": "UPET 0.3.1; MACE 0.3.16; ASE 3.30", "values": {"formation energy": -0.972}, "minus_measured": {"formation energy": -0.156}, "vCPU_hours": 0.27, "longest_run": "The learned potentials MACE-MPA-0, PET-MAD, PET-OMat and PET-OMATPES, relaxation in each (8 atoms): 48 s on 4 vCPUs (AMD EPYC)", "time_is_shared_with": ["PET-MAD", "PET-OMATPES", "MACE-MPA-0"]}, {"method": "PET-OMATPES (a learned potential that was trained on r²SCAN), at its own relaxed structure and not DFT's", "program": "UPET 0.3.1; MACE 0.3.16; ASE 3.30", "values": {"formation energy": -0.894}, "minus_measured": {"formation energy": -0.078}, "vCPU_hours": 0.27, "longest_run": "The learned potentials MACE-MPA-0, PET-MAD, PET-OMat and PET-OMATPES, relaxation in each (8 atoms): 48 s on 4 vCPUs (AMD EPYC)", "time_is_shared_with": ["PET-MAD", "PET-OMat", "MACE-MPA-0"]}], "the local density approximation": [{"method": "LDA", "program": "our DFT code", "notes": ["Its PAW files were made for PBE, and in tests two programs' LDA formation energies typically differed by 0.01 eV per atom, and by 0.02 in oxides."], "values": {"formation energy": -1.136}, "minus_measured": {"formation energy": -0.32}, "vCPU_hours": 0.072, "longest_run": "Our DFT code, LDA relaxation (10 atoms, 64 k-points, 9 steps): 9 s on 4 vCPUs (Intel Xeon)"}], "GGAs": [{"method": "BLYP", "program": "our DFT code", "caution": "Some of these results are doubtful; see the notes after them.", "values": {"formation energy": -1.187}, "minus_measured": {"formation energy": -0.371}, "vCPU_hours": 0.23, "longest_run": "Our DFT code, BLYP relaxation, unconverged (10 atoms, 64 k-points, 30 steps): 1.9 min on 4 vCPUs (Intel Xeon)", "notes_on_the_results": {"notes": ["Its relaxation moved far from the starting structure, so its bonding may differ from the real crystal's."]}}, {"method": "PBE", "program": "VASP 6.6.1", "caution": "Some of these results are doubtful; see the notes after them.", "values": {"formation energy": -1.028}, "minus_measured": {"formation energy": -0.212}}, {"method": "PBE", "program": "our DFT code", "caution": "Some of these results are doubtful; see the notes after them.", "values": {"formation energy": -1.044}, "minus_measured": {"formation energy": -0.228}, "vCPU_hours": 0.1, "longest_run": "Our DFT code, PBE relaxation (10 atoms, 64 k-points, 11 steps): 14 s on 4 vCPUs (Intel Xeon)"}, {"method": "PBEsol", "program": "our DFT code", "values": {"formation energy": -0.986}, "minus_measured": {"formation energy": -0.17}, "vCPU_hours": 0.062, "longest_run": "Our DFT code, PBEsol relaxation (10 atoms, 64 k-points, 10 steps): 12 s on 4 vCPUs (Intel Xeon)"}, {"method": "PBEsol", "program": "VASP 6.6.1", "values": {"formation energy": -0.979}, "minus_measured": {"formation energy": -0.163}}, {"method": "revPBE", "program": "our DFT code", "caution": "Some of these results are doubtful; see the notes after them.", "values": {"formation energy": -1.025}, "minus_measured": {"formation energy": -0.209}, "vCPU_hours": 0.13, "longest_run": "Our DFT code, revPBE relaxation, unconverged (10 atoms, 64 k-points, 30 steps): 67 s on 4 vCPUs (Intel Xeon)", "notes_on_the_results": {"notes": ["Its relaxation moved far from the starting structure, so its bonding may differ from the real crystal's."]}}, {"method": "RPBE", "program": "our DFT code", "caution": "Some of these results are doubtful; see the notes after them.", "values": {"formation energy": -1.043}, "minus_measured": {"formation energy": -0.227}, "vCPU_hours": 0.091, "longest_run": "Our DFT code, RPBE single point with band energies (10 atoms, 50 k-points, bands at 97 k-points): 19 s on 4 vCPUs (Intel Xeon)"}], "GGAs with dispersion forces": [{"method": "BEEF-vdW", "program": "VASP 6.6.1", "values": {"formation energy": -1.054}, "minus_measured": {"formation energy": -0.238}}, {"method": "optB86b-vdW", "program": "VASP 6.6.1", "values": {"formation energy": -1.061}, "minus_measured": {"formation energy": -0.245}}, {"method": "optB88-vdW", "program": "VASP 6.6.1", "values": {"formation energy": -1.137}, "minus_measured": {"formation energy": -0.321}}, {"method": "PBE+D3", "program": "our DFT code", "values": {"formation energy": -1.022}, "minus_measured": {"formation energy": -0.206}, "vCPU_hours": 0.07, "longest_run": "Our DFT code, PBE+D3 single point with band energies (10 atoms, 64 k-points, bands at 141 k-points): 11 s on 4 vCPUs (Intel Xeon)"}, {"method": "rev-vdW-DF2", "program": "VASP 6.6.1", "values": {"formation energy": -1.048}, "minus_measured": {"formation energy": -0.232}}, {"method": "revPBE+D3", "program": "our DFT code", "values": {"formation energy": -0.959}, "minus_measured": {"formation energy": -0.143}, "vCPU_hours": 0.069, "longest_run": "Our DFT code, revPBE+D3 relaxation (10 atoms, 64 k-points, 8 steps): 19 s on 4 vCPUs (Intel Xeon)"}, {"method": "rVV10", "program": "VASP 6.6.1", "values": {"formation energy": -1.122}, "minus_measured": {"formation energy": -0.306}}, {"method": "vdW-DF-cx", "program": "VASP 6.6.1", "values": {"formation energy": -0.996}, "minus_measured": {"formation energy": -0.18}}, {"method": "vdW-DF2", "program": "VASP 6.6.1", "values": {"formation energy": -1.291}, "minus_measured": {"formation energy": -0.475}}, {"method": "vdW-DF3-opt2", "program": "VASP 6.6.1", "values": {"formation energy": -1.068}, "minus_measured": {"formation energy": -0.252}}, {"method": "BEEF-vdW, with its ensemble's spread", "program": "VASP 6.6.1", "relaxed_again_from": "r²SCAN+rVV10", "uncertainty_of_the_calculation": {"formation energy": 0.2}, "values": {"formation energy": -1.054}, "minus_measured": {"formation energy": -0.238}}], "meta-GGAs": [{"method": "LAK", "program": "VASP 6.6.1", "values": {"formation energy": -1.158}, "minus_measured": {"formation energy": -0.342}}, {"method": "MS2", "program": "VASP 6.6.1", "values": {"formation energy": -0.899}, "minus_measured": {"formation energy": -0.083}}, {"method": "revTPSS", "program": "VASP 6.6.1", "notes": ["In our tests this functional took one or more elements, which it isn't run on, to energies that seem too low by over 0.1 eV per atom. A compound could do the same."], "caution": "Some of these results are doubtful; see the notes after them.", "values": {"formation energy": -0.864}, "minus_measured": {"formation energy": -0.048}}, {"method": "r²SCAN", "program": "our DFT code", "values": {"formation energy": -1.023, "cohesive energy": 4.92}, "minus_measured": {"formation energy": -0.207, "cohesive energy": 0.4}, "vCPU_hours": 0.1, "longest_run": "Our DFT code, r²SCAN relaxation (10 atoms, 64 k-points, 8 steps): 22 s on 4 vCPUs (Intel Xeon)"}, {"method": "r²SCAN", "program": "VASP 6.6.1", "values": {"formation energy": -1.014, "cohesive energy": 4.87}, "minus_measured": {"formation energy": -0.198, "cohesive energy": 0.35}}, {"method": "r²SCAN+D3", "program": "our DFT code", "values": {"formation energy": -1.024}, "minus_measured": {"formation energy": -0.208}, "vCPU_hours": 0.093, "longest_run": "Our DFT code, r²SCAN+D3 relaxation (10 atoms, 64 k-points, 8 steps): 10 s on 4 vCPUs (Intel Xeon)"}, {"method": "r²SCAN+D4", "program": "our DFT code", "values": {"formation energy": -1.034}, "minus_measured": {"formation energy": -0.218}, "vCPU_hours": 0.093, "longest_run": "Our DFT code, r²SCAN+D4 relaxation (10 atoms, 64 k-points, 9 steps): 12 s on 4 vCPUs (Intel Xeon)"}, {"method": "r²SCAN+rVV10", "program": "our DFT code", "values": {"formation energy": -1.022, "cohesive energy": 5.02}, "minus_measured": {"formation energy": -0.206, "cohesive energy": 0.5}, "vCPU_hours": 0.13, "longest_run": "Our DFT code, r²SCAN+rVV10 single point (10 atoms, 64 k-points, spin-polarised): 9 s on 4 vCPUs (Intel Xeon)"}, {"method": "SCAN", "program": "VASP 6.6.1", "values": {"formation energy": -1.04}, "minus_measured": {"formation energy": -0.224}}, {"method": "r²SCAN+rVV10, corrected for spin–orbit coupling", "program": "our DFT code", "structure_from": "r²SCAN+rVV10", "spin_orbit_shift_from": {"formation energy": "r²SCAN+rVV10+SOC in our DFT code", "cohesive energy": "r²SCAN+rVV10+SOC in our DFT code"}, "values": {"formation energy": -1.019, "cohesive energy": 4.95}, "minus_measured": {"formation energy": -0.203, "cohesive energy": 0.43}, "vCPU_hours": 0.022, "longest_run": "Our DFT code, r²SCAN+rVV10+SOC single point with band energies (10 atoms, 60 k-points, bands at 13 k-points): 5 s on 16 vCPUs (AMD EPYC)"}, {"method": "r²SCAN, corrected for spin–orbit coupling", "program": "our DFT code", "structure_from": "r²SCAN", "spin_orbit_shift_from": {"formation energy": "r²SCAN+SOC in our DFT code", "cohesive energy": "r²SCAN+SOC in our DFT code"}, "values": {"formation energy": -1.02, "cohesive energy": 4.85}, "minus_measured": {"formation energy": -0.204, "cohesive energy": 0.33}, "vCPU_hours": 0.049, "longest_run": "Our DFT code, r²SCAN+SOC single point with band energies (10 atoms, 50 k-points, bands at 12 k-points): 11 s on 16 vCPUs (Intel Xeon)"}], "hybrid functionals": [{"method": "B3LYP", "program": "our DFT code", "caution": "Some of these results are doubtful; see the notes after them.", "values": {"formation energy": -1.002}, "minus_measured": {"formation energy": -0.186}, "vCPU_hours": 0.53, "longest_run": "Our DFT code, B3LYP relaxation (10 atoms, 25 k-points, 19 steps): 71 s on 16 vCPUs (AMD EPYC)", "notes_on_the_results": {"notes": ["Its relaxation moved far from the starting structure, so its bonding may differ from the real crystal's."]}}, {"method": "HSE06", "program": "our DFT code", "caution": "Some of these results are doubtful; see the notes after them.", "values": {"formation energy": -0.798}, "minus_measured": {"formation energy": 0.018}, "vCPU_hours": 0.4, "longest_run": "Our DFT code, HSE06 relaxation (10 atoms, 25 k-points, 11 steps): 39 s on 16 vCPUs (AMD EPYC)"}, {"method": "HSE06", "program": "VASP 6.6.1", "caution": "Some of these results are doubtful; see the notes after them.", "values": {"formation energy": -0.795}, "minus_measured": {"formation energy": 0.021}}, {"method": "HSE06+D3", "program": "our DFT code", "values": {"formation energy": -0.736}, "minus_measured": {"formation energy": 0.08}, "vCPU_hours": 0.33, "longest_run": "Our DFT code, HSE06 single point with band energies (10 atoms, 50 k-points, bands at 3 k-points): 24 s on 16 vCPUs (Intel Xeon)"}, {"method": "HSEsol", "program": "our DFT code", "values": {"formation energy": -0.77}, "minus_measured": {"formation energy": 0.046}, "vCPU_hours": 0.69, "longest_run": "Our DFT code, HSEsol relaxation (10 atoms, 25 k-points, 6 steps): 1.8 min on 16 vCPUs (AMD EPYC)"}, {"method": "PBE0", "program": "our DFT code", "caution": "Some of these results are doubtful; see the notes after them.", "values": {"formation energy": -0.806}, "minus_measured": {"formation energy": 0.01}, "vCPU_hours": 0.39, "longest_run": "Our DFT code, PBE0 relaxation (10 atoms, 25 k-points, 10 steps): 40 s on 16 vCPUs (Intel Xeon)"}, {"method": "r²SCAN0", "program": "our DFT code", "values": {"formation energy": -0.785}, "minus_measured": {"formation energy": 0.031}, "vCPU_hours": 0.27, "longest_run": "Our DFT code, r²SCAN relaxation (10 atoms, 64 k-points, 8 steps): 22 s on 4 vCPUs (Intel Xeon)"}, {"method": "r²SCANh", "program": "our DFT code", "values": {"formation energy": -0.925}, "minus_measured": {"formation energy": -0.109}, "vCPU_hours": 0.29, "longest_run": "Our DFT code, r²SCANh relaxation (10 atoms, 25 k-points, 5 steps): 28 s on 16 vCPUs (Intel Xeon)"}, {"method": "HSE06, corrected for spin–orbit coupling", "program": "our DFT code", "structure_from": "HSE06", "spin_orbit_shift_from": {"formation energy": "r²SCAN+SOC in our DFT code"}, "caution": "Some of these results are doubtful; see the notes after them.", "values": {"formation energy": -0.796}, "minus_measured": {"formation energy": 0.02}, "vCPU_hours": 0.4, "longest_run": "Our DFT code, HSE06+SOC single point with band energies (10 atoms, 25 k-points, bands at 2 k-points): 86 s on 16 vCPUs (AMD EPYC)"}], "the RPA": [{"method": "RPA", "program": "VASP 6.6.1", "structure_from": "r²SCAN+rVV10", "uncertainty_of_the_calculation": {"formation energy": 0.03, "cohesive energy": 0.13}, "notes": ["The RPA's orbitals, r²SCAN's and not PBEsol's, were chosen here partly because they matched measured energies and volumes slightly better, in tests that may have included this crystal."], "values": {"formation energy": -0.88, "cohesive energy": 4.58}, "minus_measured": {"formation energy": -0.06, "cohesive energy": 0.06}}]}, "without_a_value": [{"methods": ["AM05 in VASP"], "why": "It gave no result. The electrons did not reach self-consistency."}, {"methods": ["r²SCAN in ABINIT"]}, {"methods": ["r²SCAN-L in VASP"], "why": "Our set-up doesn't run it."}, {"methods": ["OFR2 in VASP"], "why": "Our set-up doesn't run it."}, {"methods": ["AFQMC on cohesion"], "why": "It gave no result. Our DFT code calculated the energy by auxiliary-field quantum Monte Carlo (AFQMC) for the structure that r²SCAN+rVV10 relaxed, in a supercell of 10 atoms at one k-point, with a basis made from PBEsol's orbitals. VASP carried it to the infinite crystal by the random-phase approximation (RPA) on Hartree–Fock orbitals. There is no value, since the walk, which has no constraint, lost its mean phase in this supercell, so that its energy may be off by more than its error. Its energies give a cohesive energy of 4.81 ± 0.14 eV per atom, which is too unsure to count as a value. On the same structure, Hartree–Fock gives 1.00 eV per atom, and with the RPA's correlation on its orbitals it gives 3.90."}, {"methods": ["diffusion Monte Carlo on cohesion"], "why": "Our set-up doesn't run it: This tool has no energy for a free atom of Os."}], "notes_on_the_results": {"notes_on_several_methods": [{"methods": ["BLYP", "PBE", "revPBE", "RPBE", "revTPSS", "B3LYP", "HSE06", "PBE0", "HSE06, corrected for spin–orbit coupling"], "note": "Its layers, chains or molecules are all but unbound in this functional, so its volume probably depends on where the relaxation stopped."}]}}